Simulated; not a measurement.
{"formula": "EuTe", "space_group": "Fm-3m", "property": "cell", "units": {"volume": "Å³ per atom", "a": "Å"}, "notes": ["The measured volume is a single paper's, mostly at room temperature, and other papers' can differ from it by 1 or 2%.", "A calculated cell leaves out zero-point and thermal expansion, unless its method names them.", "The starting structure is a measured one from the Crystallography Open Database, with 2 atoms in the primitive cell.", "Each ground state has the lowest of a few collinear magnetic orders, which needn't be the real crystal's.", "A method without structure_from relaxed the crystal itself. Its time sums all of its runs on this crystal, with any search of magnetic orders. A method with structure_from starts from that ground state, whose runs its time leaves out, and so does one with relaxed_again_from, which then relaxes the crystal by its own method. Runs on elements and free atoms, which many crystals share, are mostly left out too. Machines differ, so like runs' times can differ severalfold. K-points are counted before symmetry."], "notes_on_several_methods": [{"methods": ["LDA", "AM05", "BLYP", "PBE", "PBEsol", "revPBE", "RPBE", "PBEsol, at 300 K with vibrations, on the crystal relaxed again in that", "BEEF-vdW", "optB86b-vdW", "optB88-vdW", "PBE+D3", "rev-vdW-DF2", "revPBE+D3", "rVV10", "vdW-DF-cx", "vdW-DF2", "vdW-DF3-opt2", "LAK", "r²SCAN", "r²SCAN+D3", "r²SCAN+D4", "r²SCAN+rVV10", "r²SCAN+rVV10, at 300 K with vibrations"], "note": "The ground state's runs didn't search the filling of the open d or f shell, so a state of lower energy, perhaps with a gap, may have been missed."}, {"methods": ["r²SCAN", "r²SCAN+D3", "r²SCAN+D4", "r²SCAN+rVV10"], "note": "r²SCAN can make the volume of a compound of divalent Eu 5% too small. It also binds trivalent Eu too weakly, by about 0.6 eV for each Eu atom beyond its usual error, in our test against measurement."}], "measured": [{"quantity": "volume", "value": 35.48, "conditions": "at an unlisted temperature", "source": "Klemm and Senff, Zeitschrift für anorganische und allgemeine Chemie, 1939; COD 1010578", "remark": "Cells that old were often given in kX units, and so may be 0.2% too short."}, {"quantity": "a", "value": 6.572, "conditions": "at an unlisted temperature", "source": "Klemm and Senff, Zeitschrift für anorganische und allgemeine Chemie, 1939; COD 1010578"}], "calculated": {"the local density approximation": [{"method": "LDA", "program": "our DFT code", "values": {"volume": 31.27, "a": 6.301}, "minus_measured": {"volume": -4.21, "a": -0.271}, "volume_above_measured_percent": -11.9, "magnetic_order": "ferromagnetic", "vCPU_hours": 0.62, "longest_run": "Our DFT code, LDA relaxation (4 atoms, 2,048 k-points, spin-polarised, 4 steps): 61 s on 16 vCPUs (Intel Xeon)"}], "GGAs": [{"method": "AM05", "program": "VASP 6.6.1", "values": {"volume": 32.85, "a": 6.405}, "minus_measured": {"volume": -2.63, "a": -0.167}, "volume_above_measured_percent": -7.4, "magnetic_order": "ferromagnetic"}, {"method": "BLYP", "program": "our DFT code", "values": {"volume": 37.74, "a": 6.709}, "minus_measured": {"volume": 2.26, "a": 0.137}, "volume_above_measured_percent": 6.4, "magnetic_order": "ferromagnetic", "vCPU_hours": 0.61, "longest_run": "Our DFT code, BLYP relaxation (4 atoms, 1,372 k-points, spin-polarised, 5 steps): 84 s on 16 vCPUs (Intel Xeon)"}, {"method": "PBE", "program": "VASP 6.6.1", "values": {"volume": 34.68, "a": 6.522}, "minus_measured": {"volume": -0.8, "a": -0.05}, "volume_above_measured_percent": -2.3, "magnetic_order": "ferromagnetic"}, {"method": "PBE", "program": "our DFT code", "values": {"volume": 34.94, "a": 6.538}, "minus_measured": {"volume": -0.54, "a": -0.034}, "volume_above_measured_percent": -1.5, "magnetic_order": "ferromagnetic", "vCPU_hours": 0.83, "longest_run": "Our DFT code, PBE relaxation (4 atoms, 2,048 k-points, spin-polarised, 4 steps): 81 s on 16 vCPUs (Intel Xeon)"}, {"method": "PBEsol", "program": "our DFT code", "notes": ["PBEsol puts Eu's filled 4f levels too high, which narrows the gap of a compound of divalent Eu or closes it, and its volume can be 10% too small."], "values": {"volume": 32.6, "a": 6.389}, "minus_measured": {"volume": -2.88, "a": -0.183}, "volume_above_measured_percent": -8.1, "magnetic_order": "ferromagnetic", "vCPU_hours": 0.47, "longest_run": "Our DFT code, PBEsol single point (8 atoms, 1,024 k-points, spin-polarised): 36 s on 16 vCPUs (Intel Xeon)"}, {"method": "PBEsol", "program": "VASP 6.6.1", "values": {"volume": 32.39, "a": 6.375}, "minus_measured": {"volume": -3.09, "a": -0.197}, "volume_above_measured_percent": -8.7, "magnetic_order": "ferromagnetic"}, {"method": "revPBE", "program": "our DFT code", "values": {"volume": 36.35, "a": 6.625}, "minus_measured": {"volume": 0.87, "a": 0.053}, "volume_above_measured_percent": 2.5, "magnetic_order": "ferromagnetic", "vCPU_hours": 0.96, "longest_run": "Our DFT code, revPBE relaxation (8 atoms, 864 k-points, spin-polarised, 4 steps): 2.1 min on 16 vCPUs (Intel Xeon)"}, {"method": "RPBE", "program": "our DFT code", "values": {"volume": 36.89, "a": 6.658}, "minus_measured": {"volume": 1.41, "a": 0.086}, "volume_above_measured_percent": 4.0, "magnetic_order": "ferromagnetic", "vCPU_hours": 0.66, "longest_run": "Our DFT code, RPBE relaxation (8 atoms, 864 k-points, spin-polarised, 4 steps): 72 s on 16 vCPUs (Intel Xeon)"}, {"method": "PBEsol, at 300 K with vibrations, on the crystal relaxed again in that", "program": "Our DFT code; the learned potential PET-OMat", "relaxed_again_from": "r²SCAN+rVV10", "calculation": "quasi-harmonic phonons", "magnetic_order_of_its_ground_state": "ferromagnetic", "notes": ["Learned potentials only chose its wavevectors and screened its stability."], "values": {"volume": 33.08}, "details": {"volume": "and 32.60 without them"}, "minus_measured": {"volume": -2.4}, "vCPU_hours": 2.6, "longest_run": "Our DFT code, PBEsol single point (8 atoms, 128 k-points, spin-polarised): 2.9 min on 4 vCPUs (Intel Xeon)"}], "GGAs with dispersion forces": [{"method": "BEEF-vdW", "program": "VASP 6.6.1", "values": {"volume": 36.9, "a": 6.658}, "minus_measured": {"volume": 1.42, "a": 0.086}, "volume_above_measured_percent": 4.0, "magnetic_order": "ferromagnetic"}, {"method": "optB86b-vdW", "program": "VASP 6.6.1", "values": {"volume": 33.63, "a": 6.455}, "minus_measured": {"volume": -1.85, "a": -0.117}, "volume_above_measured_percent": -5.2, "magnetic_order": "ferromagnetic"}, {"method": "optB88-vdW", "program": "VASP 6.6.1", "values": {"volume": 34.43, "a": 6.507}, "minus_measured": {"volume": -1.05, "a": -0.065}, "volume_above_measured_percent": -3.0, "magnetic_order": "ferromagnetic"}, {"method": "PBE+D3", "program": "our DFT code", "values": {"volume": 33.09, "a": 6.421}, "minus_measured": {"volume": -2.39, "a": -0.151}, "volume_above_measured_percent": -6.7, "magnetic_order": "ferromagnetic", "vCPU_hours": 0.82, "longest_run": "Our DFT code, PBE+D3 relaxation (4 atoms, 2,048 k-points, spin-polarised, 4 steps): 83 s on 16 vCPUs (Intel Xeon)"}, {"method": "rev-vdW-DF2", "program": "VASP 6.6.1", "values": {"volume": 33.76, "a": 6.464}, "minus_measured": {"volume": -1.72, "a": -0.108}, "volume_above_measured_percent": -4.8, "magnetic_order": "ferromagnetic"}, {"method": "revPBE+D3", "program": "our DFT code", "values": {"volume": 32.78, "a": 6.401}, "minus_measured": {"volume": -2.7, "a": -0.171}, "volume_above_measured_percent": -7.6, "magnetic_order": "ferromagnetic", "vCPU_hours": 0.68, "longest_run": "Our DFT code, revPBE+D3 relaxation (4 atoms, 2,048 k-points, spin-polarised, 4 steps): 70 s on 16 vCPUs (Intel Xeon)"}, {"method": "rVV10", "program": "VASP 6.6.1", "values": {"volume": 34.91, "a": 6.536}, "minus_measured": {"volume": -0.57, "a": -0.036}, "volume_above_measured_percent": -1.6, "magnetic_order": "ferromagnetic"}, {"method": "vdW-DF-cx", "program": "VASP 6.6.1", "values": {"volume": 33.01, "a": 6.415}, "minus_measured": {"volume": -2.47, "a": -0.157}, "volume_above_measured_percent": -7.0, "magnetic_order": "ferromagnetic"}, {"method": "vdW-DF2", "program": "VASP 6.6.1", "values": {"volume": 38.27, "a": 6.74}, "minus_measured": {"volume": 2.79, "a": 0.168}, "volume_above_measured_percent": 7.8, "magnetic_order": "ferromagnetic"}, {"method": "vdW-DF3-opt2", "program": "VASP 6.6.1", "values": {"volume": 33.49, "a": 6.447}, "minus_measured": {"volume": -1.99, "a": -0.125}, "volume_above_measured_percent": -5.6, "magnetic_order": "ferromagnetic"}], "meta-GGAs": [{"method": "LAK", "program": "VASP 6.6.1", "values": {"volume": 37.16, "a": 6.674}, "minus_measured": {"volume": 1.68, "a": 0.102}, "volume_above_measured_percent": 4.7, "magnetic_order": "ferromagnetic, undecided"}, {"method": "r²SCAN", "program": "our DFT code", "values": {"volume": 35.31, "a": 6.561}, "minus_measured": {"volume": -0.17, "a": -0.011}, "volume_above_measured_percent": -0.5, "magnetic_order": "ferromagnetic", "vCPU_hours": 0.55, "longest_run": "Our DFT code, r²SCAN single point (8 atoms, 256 k-points, spin-polarised, light settings): 59 s on 4 vCPUs (Intel Xeon)"}, {"method": "r²SCAN", "program": "VASP 6.6.1", "values": {"volume": 35.07, "a": 6.547}, "minus_measured": {"volume": -0.41, "a": -0.025}, "volume_above_measured_percent": -1.2, "magnetic_order": "ferromagnetic"}, {"method": "r²SCAN", "program": "ABINIT 10.8.3", "values": {"volume": 34.71, "a": 6.524}, "minus_measured": {"volume": -0.77, "a": -0.048}, "volume_above_measured_percent": -2.2, "magnetic_order": "ferromagnetic"}, {"method": "r²SCAN+D3", "program": "our DFT code", "values": {"volume": 34.49, "a": 6.51}, "minus_measured": {"volume": -0.99, "a": -0.062}, "volume_above_measured_percent": -2.8, "magnetic_order": "ferromagnetic", "vCPU_hours": 0.59, "longest_run": "Our DFT code, r²SCAN+D3 single point (8 atoms, 256 k-points, spin-polarised, light settings): 66 s on 4 vCPUs (Intel Xeon)"}, {"method": "r²SCAN+D4", "program": "our DFT code", "values": {"volume": 34.84, "a": 6.532}, "minus_measured": {"volume": -0.64, "a": -0.04}, "volume_above_measured_percent": -1.8, "magnetic_order": "ferromagnetic", "vCPU_hours": 1.1, "longest_run": "Our DFT code, r²SCAN+D4 relaxation (4 atoms, 1,728 k-points, spin-polarised, 4 steps): 1.8 min on 16 vCPUs (Intel Xeon)"}, {"method": "r²SCAN+rVV10", "program": "our DFT code", "values": {"volume": 34.43, "a": 6.507}, "minus_measured": {"volume": -1.05, "a": -0.065}, "volume_above_measured_percent": -3.0, "magnetic_order": "ferromagnetic", "vCPU_hours": 1.2, "longest_run": "Our DFT code, r²SCAN+rVV10 relaxation (4 atoms, 1,728 k-points, spin-polarised, 4 steps): 62 s on 16 vCPUs (Intel Xeon)"}, {"method": "r²SCAN+rVV10, at 300 K with vibrations", "program": "Our DFT code; the learned potential PET-OMat", "structure_from": "r²SCAN+rVV10", "calculation": "quasi-harmonic phonons", "magnetic_order_of_its_ground_state": "ferromagnetic", "notes": ["Learned potentials only chose its wavevectors and screened its stability."], "values": {"volume": 34.92}, "details": {"volume": "and 34.43 without them"}, "minus_measured": {"volume": -0.56}, "vCPU_hours": 62, "longest_run": "Our DFT code, r²SCAN+rVV10 single point (12 atoms, 100 k-points, spin-polarised): 16 min on 16 vCPUs (Intel Xeon)"}], "hybrid functionals": [{"method": "B3LYP", "program": "our DFT code", "values": {"volume": 38.23, "a": 6.737}, "minus_measured": {"volume": 2.75, "a": 0.165}, "volume_above_measured_percent": 7.7, "magnetic_order": "antiferromagnetic, undecided", "vCPU_hours": 26, "longest_run": "Our DFT code, B3LYP relaxation (4 atoms, 432 k-points, spin-polarised, 5 steps): 27 min on 16 vCPUs (Intel Xeon)"}, {"method": "HSE06", "program": "our DFT code", "values": {"volume": 36.49, "a": 6.634}, "minus_measured": {"volume": 1.01, "a": 0.062}, "volume_above_measured_percent": 2.9, "magnetic_order": "antiferromagnetic", "vCPU_hours": 18, "longest_run": "Our DFT code, HSE06 single point (4 atoms, 432 k-points, spin-polarised): 17 min on 16 vCPUs (Intel Xeon)"}, {"method": "HSE06+D3", "program": "our DFT code", "values": {"volume": 33.95, "a": 6.476}, "minus_measured": {"volume": -1.53, "a": -0.096}, "volume_above_measured_percent": -4.3, "magnetic_order": "ferromagnetic, undecided", "vCPU_hours": 17, "longest_run": "Our DFT code, HSE06+D3 single point (4 atoms, 432 k-points, spin-polarised): 21 min on 16 vCPUs (Intel Xeon)"}, {"method": "HSEsol", "program": "our DFT code", "values": {"volume": 35.0, "a": 6.542}, "minus_measured": {"volume": -0.48, "a": -0.03}, "volume_above_measured_percent": -1.3, "magnetic_order": "antiferromagnetic, undecided", "vCPU_hours": 15, "longest_run": "Our DFT code, HSEsol relaxation (4 atoms, 432 k-points, spin-polarised, 4 steps): 19 min on 16 vCPUs (Intel Xeon)"}, {"method": "PBE0", "program": "our DFT code", "values": {"volume": 36.49, "a": 6.634}, "minus_measured": {"volume": 1.01, "a": 0.062}, "volume_above_measured_percent": 2.8, "magnetic_order": "antiferromagnetic", "vCPU_hours": 17, "longest_run": "Our DFT code, PBE0 relaxation (4 atoms, 432 k-points, spin-polarised, 4 steps): 21 min on 16 vCPUs (Intel Xeon)"}, {"method": "r²SCAN0", "program": "our DFT code", "values": {"volume": 36.56, "a": 6.638}, "minus_measured": {"volume": 1.08, "a": 0.066}, "volume_above_measured_percent": 3.0, "magnetic_order": "antiferromagnetic", "vCPU_hours": 18, "longest_run": "Our DFT code, r²SCAN0 relaxation (4 atoms, 432 k-points, spin-polarised, 4 steps): 18 min on 16 vCPUs (Intel Xeon)"}, {"method": "r²SCANh", "program": "our DFT code", "values": {"volume": 36.12, "a": 6.611}, "minus_measured": {"volume": 0.64, "a": 0.039}, "volume_above_measured_percent": 1.8, "magnetic_order": "antiferromagnetic", "vCPU_hours": 14, "longest_run": "Our DFT code, r²SCANh relaxation (4 atoms, 432 k-points, spin-polarised, 4 steps): 16 min on 16 vCPUs (Intel Xeon)"}]}, "without_a_value": [{"methods": ["SCAN in VASP"], "why": "Our set-up doesn't run it."}, {"methods": ["revTPSS in VASP"], "why": "Our set-up doesn't run it."}, {"methods": ["MS2 in VASP"], "why": "Our set-up doesn't run it."}, {"methods": ["r²SCAN-L in VASP"], "why": "Our set-up doesn't run it."}, {"methods": ["OFR2 in VASP"], "why": "Our set-up doesn't run it."}, {"methods": ["AFQMC on the volume"], "why": "Our set-up doesn't run it: AFQMC isn't set up for Eu, for want of an atomic dataset with which its Hartree–Fock and RPA parts are known to be sound."}]}